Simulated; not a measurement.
{"formula": "MnNiSb", "space_group": "F-43m", "property": "magnetic order and moments", "units": {"net spin moment": "μB per formula unit", "spin moment of Mn": "μB", "spin moment of Ni": "μB"}, "notes": ["A real order can be non-collinear, or repeat over a longer distance than any of the few arrangements that are calculated.", "A measured moment includes the orbital part, which a calculation without spin–orbit coupling leaves out.", "An ordered moment that is measured by neutrons includes the orbital part, and in an antiferromagnet is lowered by zero-point fluctuations of the spins, while a calculated one is the spin within a sphere.", "An atom's calculated moment is the spin within a sphere whose radius is about 0.4 of its shortest bond. That isn't what is measured: in an ionic crystal it leaves out part of the ion's spin, a tenth in one test. So no difference from a measured moment is worked out.", "The measured volume is a single paper's, mostly at room temperature, and other papers' can differ from it by 1 or 2%.", "A ground state's magnetic order is among collinear orders.", "A ground state's net spin moment is of the spins alone.", "A ground state's spin moment of Mn is of the spin within an atomic sphere.", "A ground state's spin moment of Ni is of the spin within an atomic sphere.", "A hybrid's magnetic order is among a few collinear orders from r²SCAN's search.", "The starting structure is a measured one from the Crystallography Open Database, with 3 atoms in the primitive cell.", "The ground states with a U are in PBE+U (U = 3.9 eV on Mn and 6.2 eV on Ni).", "Each ground state has the lowest of a few collinear magnetic orders, which needn't be the real crystal's.", "A method without structure_from relaxed the crystal itself. Its time sums all of its runs on this crystal, with any search of magnetic orders. A method with structure_from starts from that ground state, whose runs its time leaves out, and so does one with relaxed_again_from, which then relaxes the crystal by its own method. Runs on elements and free atoms, which many crystals share, are mostly left out too. Machines differ, so like runs' times can differ severalfold. K-points are counted before symmetry."], "measured": [{"quantity": "magnetic order", "value": "ferromagnetic", "conditions": "by SQUID magnetometry, on a single crystal", "source": "Singh et al., Advanced Science, 2024"}, {"quantity": "net moment", "value": 4.02, "conditions": "at 5 K, by SQUID magnetometry, on a polycrystal of several large grains", "source": "Ritchie et al., Physical Review B, 2003"}, {"quantity": "ordered moment of Mn", "value": 3.79, "conditions": "at 15 K, by polarised neutron scattering", "source": "quoted by Katsnelson et al., arXiv:0711.0872, 2007"}, {"quantity": "ordered moment of Ni", "value": 0.19, "conditions": "at 15 K, by polarised neutron scattering", "source": "quoted by Katsnelson et al., arXiv:0711.0872, 2007"}], "calculated": {"the local density approximation": [{"method": "LDA", "program": "our DFT code", "values": {"magnetic order": "ferromagnetic", "net spin moment": 3.99, "spin moment of Mn": 3.42, "spin moment of Ni": 0.36}, "minus_measured": {"net spin moment": -0.03}, "volume_above_measured_percent": -8.6, "vCPU_hours": 0.25, "longest_run": "Our DFT code, LDA relaxation (6 atoms, 392 k-points, spin-polarised, 4 steps): 43 s on 4 vCPUs (AMD EPYC)"}], "GGAs": [{"method": "AM05", "program": "VASP 6.6.1", "values": {"magnetic order": "ferromagnetic", "net spin moment": 4.0, "spin moment of Mn": 3.52, "spin moment of Ni": 0.32}, "minus_measured": {"net spin moment": -0.02}, "volume_above_measured_percent": -5.6}, {"method": "BLYP", "program": "our DFT code", "values": {"magnetic order": "ferromagnetic", "net spin moment": 4.0, "spin moment of Mn": 3.67, "spin moment of Ni": 0.27}, "minus_measured": {"net spin moment": -0.02}, "volume_above_measured_percent": 4.8, "vCPU_hours": 0.26, "longest_run": "Our DFT code, BLYP relaxation (6 atoms, 360 k-points, spin-polarised, 4 steps): 49 s on 4 vCPUs (AMD EPYC)"}, {"method": "PBE", "program": "VASP 6.6.1", "values": {"magnetic order": "ferromagnetic", "net spin moment": 4.0, "spin moment of Mn": 3.62, "spin moment of Ni": 0.28}, "minus_measured": {"net spin moment": -0.02}, "volume_above_measured_percent": -0.7}, {"method": "PBE", "program": "our DFT code", "values": {"magnetic order": "ferromagnetic", "net spin moment": 4.0, "spin moment of Mn": 3.62, "spin moment of Ni": 0.28}, "minus_measured": {"net spin moment": -0.02}, "volume_above_measured_percent": -0.9, "vCPU_hours": 0.12, "longest_run": "Our DFT code, PBE single point (6 atoms, 864 k-points, spin-polarised): 14 s on 4 vCPUs (AMD EPYC)"}, {"method": "PBEsol", "program": "our DFT code", "values": {"magnetic order": "ferromagnetic", "net spin moment": 4.0, "spin moment of Mn": 3.53, "spin moment of Ni": 0.32}, "minus_measured": {"net spin moment": -0.02}, "volume_above_measured_percent": -5.4, "vCPU_hours": 0.11, "longest_run": "Our DFT code, PBEsol single point (6 atoms, 864 k-points, spin-polarised): 13 s on 4 vCPUs (AMD EPYC)"}, {"method": "PBEsol", "program": "VASP 6.6.1", "values": {"magnetic order": "ferromagnetic", "net spin moment": 4.0, "spin moment of Mn": 3.53, "spin moment of Ni": 0.32}, "minus_measured": {"net spin moment": -0.02}, "volume_above_measured_percent": -5.3}, {"method": "revPBE", "program": "our DFT code", "values": {"magnetic order": "ferromagnetic", "net spin moment": 4.0, "spin moment of Mn": 3.68, "spin moment of Ni": 0.24}, "minus_measured": {"net spin moment": -0.02}, "volume_above_measured_percent": 1.3, "vCPU_hours": 0.36, "longest_run": "Our DFT code, revPBE relaxation (6 atoms, 392 k-points, spin-polarised, 4 steps): 56 s on 4 vCPUs (AMD EPYC)"}, {"method": "RPBE", "program": "our DFT code", "values": {"magnetic order": "ferromagnetic", "net spin moment": 4.0, "spin moment of Mn": 3.7, "spin moment of Ni": 0.23}, "minus_measured": {"net spin moment": -0.02}, "volume_above_measured_percent": 2.2, "vCPU_hours": 0.29, "longest_run": "Our DFT code, RPBE relaxation (6 atoms, 392 k-points, spin-polarised, 4 steps): 53 s on 4 vCPUs (AMD EPYC)"}], "GGAs with dispersion forces": [{"method": "BEEF-vdW", "program": "VASP 6.6.1", "values": {"magnetic order": "ferromagnetic", "net spin moment": 4.01, "spin moment of Mn": 3.74, "spin moment of Ni": 0.23}, "minus_measured": {"net spin moment": -0.01}, "volume_above_measured_percent": 1.9}, {"method": "optB86b-vdW", "program": "VASP 6.6.1", "values": {"magnetic order": "ferromagnetic", "net spin moment": 4.0, "spin moment of Mn": 3.59, "spin moment of Ni": 0.29}, "minus_measured": {"net spin moment": -0.02}, "volume_above_measured_percent": -2.9}, {"method": "optB88-vdW", "program": "VASP 6.6.1", "values": {"magnetic order": "ferromagnetic", "net spin moment": 4.0, "spin moment of Mn": 3.61, "spin moment of Ni": 0.28}, "minus_measured": {"net spin moment": -0.02}, "volume_above_measured_percent": -1.0}, {"method": "PBE+D3", "program": "our DFT code", "values": {"magnetic order": "ferromagnetic", "net spin moment": 4.0, "spin moment of Mn": 3.56, "spin moment of Ni": 0.31}, "minus_measured": {"net spin moment": -0.02}, "volume_above_measured_percent": -4.3, "vCPU_hours": 0.27, "longest_run": "Our DFT code, PBE+D3 relaxation (6 atoms, 392 k-points, spin-polarised, 4 steps): 49 s on 4 vCPUs (AMD EPYC)"}, {"method": "rev-vdW-DF2", "program": "VASP 6.6.1", "values": {"magnetic order": "ferromagnetic", "net spin moment": 4.0, "spin moment of Mn": 3.58, "spin moment of Ni": 0.29}, "minus_measured": {"net spin moment": -0.02}, "volume_above_measured_percent": -2.6}, {"method": "revPBE+D3", "program": "our DFT code", "caution": "Some of these results are doubtful; see the notes after them.", "values": {"magnetic order": "ferromagnetic", "net spin moment": 4.0, "spin moment of Mn": 3.57, "spin moment of Ni": 0.3}, "minus_measured": {"net spin moment": -0.02}, "volume_above_measured_percent": -5.3, "vCPU_hours": 0.25, "longest_run": "Our DFT code, revPBE+D3 relaxation (6 atoms, 392 k-points, spin-polarised, 4 steps): 49 s on 4 vCPUs (AMD EPYC)", "notes_on_the_results": {"notes": ["D3's coefficients change steeply with this crystal's size, which may have given it a false cell, energy, modulus or magnetic order."]}}, {"method": "rVV10", "program": "VASP 6.6.1", "values": {"magnetic order": "ferromagnetic", "net spin moment": 4.0, "spin moment of Mn": 3.6, "spin moment of Ni": 0.3}, "minus_measured": {"net spin moment": -0.02}, "volume_above_measured_percent": 1.1}, {"method": "vdW-DF-cx", "program": "VASP 6.6.1", "values": {"magnetic order": "ferromagnetic", "net spin moment": 4.0, "spin moment of Mn": 3.57, "spin moment of Ni": 0.29}, "minus_measured": {"net spin moment": -0.02}, "volume_above_measured_percent": -4.4}, {"method": "vdW-DF2", "program": "VASP 6.6.1", "values": {"magnetic order": "ferromagnetic", "net spin moment": 4.01, "spin moment of Mn": 3.7, "spin moment of Ni": 0.25}, "minus_measured": {"net spin moment": -0.01}, "volume_above_measured_percent": 8.7}, {"method": "vdW-DF3-opt2", "program": "VASP 6.6.1", "values": {"magnetic order": "ferromagnetic", "net spin moment": 4.0, "spin moment of Mn": 3.57, "spin moment of Ni": 0.3}, "minus_measured": {"net spin moment": -0.02}, "volume_above_measured_percent": -3.0}], "meta-GGAs": [{"method": "LAK", "program": "VASP 6.6.1", "values": {"magnetic order": "ferromagnetic", "net spin moment": 4.12, "spin moment of Mn": 4.0, "spin moment of Ni": 0.21}, "minus_measured": {"net spin moment": 0.1}, "volume_above_measured_percent": 3.8}, {"method": "MS2", "program": "VASP 6.6.1", "notes": ["In our tests on magnetic metals, MS2's runs in VASP on one structure settled in states up to 0.17 eV per atom apart."], "values": {"magnetic order": "ferromagnetic", "net spin moment": 4.01, "spin moment of Mn": 3.74, "spin moment of Ni": 0.2}, "minus_measured": {"net spin moment": -0.01}, "volume_above_measured_percent": -3.8}, {"method": "revTPSS", "program": "VASP 6.6.1", "values": {"magnetic order": "ferromagnetic", "net spin moment": 4.0, "spin moment of Mn": 3.62, "spin moment of Ni": 0.27}, "minus_measured": {"net spin moment": -0.02}, "volume_above_measured_percent": -3.8}, {"method": "r²SCAN", "program": "our DFT code", "notes": ["In our tests r²SCAN made most magnetic metals' net moments too large, a few by over half. A weak moment can be several times too large, and even a large one may not be real."], "values": {"magnetic order": "ferromagnetic", "net spin moment": 4.06, "spin moment of Mn": 3.88, "spin moment of Ni": 0.18}, "minus_measured": {"net spin moment": 0.04}, "volume_above_measured_percent": -1.9, "vCPU_hours": 0.89, "longest_run": "Our DFT code, r²SCAN relaxation (6 atoms, 392 k-points, spin-polarised, 4 steps): 87 s on 16 vCPUs (Intel Xeon)"}, {"method": "r²SCAN", "program": "VASP 6.6.1", "notes": ["In our tests r²SCAN made most magnetic metals' net moments too large, a few by over half. A weak moment can be several times too large, and even a large one may not be real."], "values": {"magnetic order": "ferromagnetic", "net spin moment": 4.06, "spin moment of Mn": 3.89, "spin moment of Ni": 0.18}, "minus_measured": {"net spin moment": 0.04}, "volume_above_measured_percent": -1.7}, {"method": "r²SCAN", "program": "ABINIT 10.8.3", "notes": ["In our tests r²SCAN made most magnetic metals' net moments too large, a few by over half. A weak moment can be several times too large, and even a large one may not be real."], "values": {"magnetic order": "ferromagnetic", "net spin moment": 4.06, "spin moment of Mn": 3.89, "spin moment of Ni": 0.18}, "minus_measured": {"net spin moment": 0.04}, "volume_above_measured_percent": -1.6}, {"method": "r²SCAN+D3", "program": "our DFT code", "notes": ["In our tests, without D3, r²SCAN made most magnetic metals' net moments too large, a few by over half. A weak moment can be several times too large, and even a large one may not be real."], "values": {"magnetic order": "ferromagnetic", "net spin moment": 4.04, "spin moment of Mn": 3.85, "spin moment of Ni": 0.19}, "minus_measured": {"net spin moment": 0.02}, "volume_above_measured_percent": -3.4, "vCPU_hours": 0.52, "longest_run": "Our DFT code, r²SCAN+D3 single point (6 atoms, 864 k-points, spin-polarised): 57 s on 4 vCPUs (AMD EPYC)"}, {"method": "r²SCAN+D4", "program": "our DFT code", "notes": ["In our tests, without D4, r²SCAN made most magnetic metals' net moments too large, a few by over half. A weak moment can be several times too large, and even a large one may not be real."], "values": {"magnetic order": "ferromagnetic", "net spin moment": 4.05, "spin moment of Mn": 3.86, "spin moment of Ni": 0.18}, "minus_measured": {"net spin moment": 0.03}, "volume_above_measured_percent": -2.9, "vCPU_hours": 0.72, "longest_run": "Our DFT code, r²SCAN+D4 single point (6 atoms, 864 k-points, spin-polarised): 64 s on 4 vCPUs (AMD EPYC)"}, {"method": "r²SCAN+rVV10", "program": "our DFT code", "notes": ["In our tests, without rVV10, r²SCAN made most magnetic metals' net moments too large, a few by over half. A weak moment can be several times too large, and even a large one may not be real."], "values": {"magnetic order": "ferromagnetic", "net spin moment": 4.05, "spin moment of Mn": 3.85, "spin moment of Ni": 0.19}, "minus_measured": {"net spin moment": 0.03}, "volume_above_measured_percent": -3.1, "vCPU_hours": 0.26, "longest_run": "Our DFT code, r²SCAN+rVV10 single point (6 atoms, 864 k-points, spin-polarised): 19 s on 4 vCPUs (AMD EPYC)"}], "functionals with a Hubbard U": [{"method": "PBE+U", "program": "our DFT code", "values": {"magnetic order": "ferromagnetic", "net spin moment": 4.4, "spin moment of Mn": 4.33, "spin moment of Ni": 0.01}, "minus_measured": {"net spin moment": 0.38}, "volume_above_measured_percent": 6.3, "vCPU_hours": 1.3, "longest_run": "Our DFT code, PBE+U relaxation (3 atoms, 16×16×16 k-mesh, spin-polarised, 3 steps): 1.7 min on 4 vCPUs (Intel Xeon)"}], "hybrid functionals": [{"method": "B3LYP", "program": "our DFT code", "notes": ["In a magnetic alloy or element, B3LYP has several states of the d orbitals, and one of lower symmetry may lie below this one. In our tests in HSE06 one did in four of eight such metals, by 0.04 to 0.21 eV per atom. Opposed spins can themselves lower the symmetry and reach such a state, so the difference between the two orders may be off by as much."], "values": {"magnetic order": "ferromagnetic", "net spin moment": 4.07, "spin moment of Mn": 4.1, "spin moment of Ni": 0.07}, "minus_measured": {"net spin moment": 0.05}, "volume_above_measured_percent": 4.2, "vCPU_hours": 5.3, "longest_run": "Our DFT code, B3LYP relaxation (6 atoms, 216 k-points, spin-polarised, 4 steps): 6.8 min on 16 vCPUs (AMD EPYC)"}, {"method": "HSE06", "program": "our DFT code", "notes": ["In a magnetic alloy or element, HSE06 has several states of the d orbitals, and one of lower symmetry may lie below this one. In our tests in HSE06 one did in four of eight such metals, by 0.04 to 0.21 eV per atom. Opposed spins can themselves lower the symmetry and reach such a state, so the difference between the two orders may be off by as much."], "values": {"magnetic order": "ferromagnetic", "net spin moment": 4.17, "spin moment of Mn": 4.16, "spin moment of Ni": 0.08}, "minus_measured": {"net spin moment": 0.15}, "volume_above_measured_percent": 0.2, "vCPU_hours": 4.7, "longest_run": "Our DFT code, HSE06 relaxation (6 atoms, 216 k-points, spin-polarised, 4 steps): 5.7 min on 16 vCPUs (AMD EPYC)"}, {"method": "HSE06+D3", "program": "our DFT code", "notes": ["In a magnetic alloy or element, HSE06+D3 has several states of the d orbitals, and one of lower symmetry may lie below this one. In our tests in HSE06 one did in four of eight such metals, by 0.04 to 0.21 eV per atom. Opposed spins can themselves lower the symmetry and reach such a state, so the difference between the two orders may be off by as much."], "values": {"magnetic order": "ferromagnetic", "net spin moment": 4.11, "spin moment of Mn": 4.08, "spin moment of Ni": 0.1}, "minus_measured": {"net spin moment": 0.09}, "volume_above_measured_percent": -4.3, "vCPU_hours": 4.8, "longest_run": "Our DFT code, HSE06+D3 relaxation (6 atoms, 216 k-points, spin-polarised, 4 steps): 6.2 min on 16 vCPUs (AMD EPYC)"}, {"method": "HSEsol", "program": "our DFT code", "notes": ["In a magnetic alloy or element, HSEsol has several states of the d orbitals, and one of lower symmetry may lie below this one. In our tests in HSE06 one did in four of eight such metals, by 0.04 to 0.21 eV per atom. Opposed spins can themselves lower the symmetry and reach such a state, so the difference between the two orders may be off by as much."], "values": {"magnetic order": "ferromagnetic", "net spin moment": 4.13, "spin moment of Mn": 4.09, "spin moment of Ni": 0.1}, "minus_measured": {"net spin moment": 0.11}, "volume_above_measured_percent": -3.2, "vCPU_hours": 4.9, "longest_run": "Our DFT code, HSEsol relaxation (6 atoms, 216 k-points, spin-polarised, 4 steps): 6.5 min on 16 vCPUs (AMD EPYC)"}, {"method": "PBE0", "program": "our DFT code", "notes": ["In a magnetic alloy or element, PBE0 has several states of the d orbitals, and one of lower symmetry may lie below this one. In our tests in HSE06 one did in four of eight such metals, by 0.04 to 0.21 eV per atom. Opposed spins can themselves lower the symmetry and reach such a state, so the difference between the two orders may be off by as much."], "values": {"magnetic order": "ferromagnetic", "net spin moment": 4.07, "spin moment of Mn": 4.14, "spin moment of Ni": 0.04}, "minus_measured": {"net spin moment": 0.05}, "volume_above_measured_percent": -0.1, "vCPU_hours": 6.5, "longest_run": "Our DFT code, PBE0 relaxation (6 atoms, 216 k-points, spin-polarised, 4 steps): 11 min on 16 vCPUs (AMD EPYC)"}, {"method": "r²SCAN0", "program": "our DFT code", "notes": ["In a magnetic alloy or element, r²SCAN0 has several states of the d orbitals, and one of lower symmetry may lie below this one. In our tests in HSE06 one did in four of eight such metals, by 0.04 to 0.21 eV per atom. Opposed spins can themselves lower the symmetry and reach such a state, so the difference between the two orders may be off by as much."], "values": {"magnetic order": "ferromagnetic", "net spin moment": 4.16, "spin moment of Mn": 4.25, "spin moment of Ni": 0.04}, "minus_measured": {"net spin moment": 0.14}, "volume_above_measured_percent": -0.5, "vCPU_hours": 6.2, "longest_run": "Our DFT code, r²SCAN0 relaxation (6 atoms, 216 k-points, spin-polarised, 4 steps): 11 min on 16 vCPUs (Intel Xeon)"}, {"method": "r²SCANh", "program": "our DFT code", "notes": ["In a magnetic alloy or element, r²SCANh has several states of the d orbitals, and one of lower symmetry may lie below this one. In our tests in HSE06 one did in four of eight such metals, by 0.04 to 0.21 eV per atom. Opposed spins can themselves lower the symmetry and reach such a state, so the difference between the two orders may be off by as much."], "values": {"magnetic order": "ferromagnetic", "net spin moment": 4.07, "spin moment of Mn": 4.05, "spin moment of Ni": 0.1}, "minus_measured": {"net spin moment": 0.05}, "volume_above_measured_percent": -1.3, "vCPU_hours": 4.5, "longest_run": "Our DFT code, r²SCANh single point (6 atoms, 216 k-points, spin-polarised): 4.7 min on 16 vCPUs (Intel Xeon)"}]}, "without_a_value": [{"methods": ["SCAN in VASP"], "why": "Our set-up doesn't run it."}, {"methods": ["r²SCAN-L in VASP"], "why": "Our set-up doesn't run it."}, {"methods": ["OFR2 in VASP"], "why": "It gave no result. The electrons did not reach self-consistency."}, {"methods": ["linear response for U and V", "linear response for U and V in r²SCAN"], "why": "It ran, and gave no value of this that we count."}]}